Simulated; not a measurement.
{"formula": "BaS", "space_group": "Fm-3m", "property": "formation and cohesive energy", "units": {"formation energy": "eV per atom", "cohesive energy": "eV per atom"}, "notes": ["A measured enthalpy of formation is usually for about 298 K, and from the elements in their standard states. It includes zero-point motion and the heat that the compound and its elements take up from 0 K, which a calculated formation energy leaves out.", "The measured volume is a single paper's, mostly at room temperature, and other papers' can differ from it by 1 or 2%.", "The starting structure is a measured one from the Crystallography Open Database, with 2 atoms in the primitive cell.", "A method without structure_from relaxed the crystal itself. Its time sums all of its runs on this crystal, with any search of magnetic orders. A method with structure_from starts from that ground state, whose runs its time leaves out, and so does one with relaxed_again_from, which then relaxes the crystal by its own method. Runs on elements and free atoms, which many crystals share, are mostly left out too. Machines differ, so like runs' times can differ severalfold. K-points are counted before symmetry."], "measured": [{"quantity": "enthalpy of formation", "value": -2.38, "conditions": "at 298 K, taken here to be of the form with space group Fm-3m", "source": "quoted by Stevanović et al., Physical Review B, 2012"}, {"quantity": "cohesive energy", "value": 4.78, "conditions": "as an enthalpy, which we made from the first enthalpy of formation above and the elements' measured enthalpies of atomisation at 298 K", "source": "for the elements, McBride et al., NASA Glenn Coefficients for Calculating Thermodynamic Properties of Individual Species, 2002; Cox et al., CODATA Key Values for Thermodynamics, 1989", "remark": "Vibrations, and the free atoms' spin–orbit coupling, usually put such a value below the cohesive energy that is calculated without them, most of all with light or with heavy elements."}], "calculated": {"learned potentials": [{"method": "MACE-MPA-0 (a learned potential that was trained on PBE), at its own relaxed structure and not DFT's", "program": "UPET 0.3.1; MACE 0.3.16; ASE 3.30", "values": {"formation energy": -2.076}, "minus_measured": {"formation energy": 0.304}, "vCPU_hours": 0.27, "longest_run": "The learned potentials MACE-MPA-0, PET-MAD, PET-OMat and PET-OMATPES, relaxation in each (32 atoms): 1.9 min on 4 vCPUs (AMD EPYC)", "time_is_shared_with": ["PET-MAD", "PET-OMATPES", "PET-OMat"]}, {"method": "PET-MAD (a learned potential that was trained on r²SCAN), at its own relaxed structure and not DFT's", "program": "UPET 0.3.1; MACE 0.3.16; ASE 3.30", "values": {"formation energy": -2.453}, "minus_measured": {"formation energy": -0.073}, "vCPU_hours": 0.27, "longest_run": "The learned potentials MACE-MPA-0, PET-MAD, PET-OMat and PET-OMATPES, relaxation in each (32 atoms): 1.9 min on 4 vCPUs (AMD EPYC)", "time_is_shared_with": ["PET-OMATPES", "PET-OMat", "MACE-MPA-0"]}, {"method": "PET-OMat (a learned potential that was trained on PBE), at its own relaxed structure and not DFT's", "program": "UPET 0.3.1; MACE 0.3.16; ASE 3.30", "values": {"formation energy": -2.076}, "minus_measured": {"formation energy": 0.304}, "vCPU_hours": 0.27, "longest_run": "The learned potentials MACE-MPA-0, PET-MAD, PET-OMat and PET-OMATPES, relaxation in each (32 atoms): 1.9 min on 4 vCPUs (AMD EPYC)", "time_is_shared_with": ["PET-MAD", "PET-OMATPES", "MACE-MPA-0"]}, {"method": "PET-OMATPES (a learned potential that was trained on r²SCAN), at its own relaxed structure and not DFT's", "program": "UPET 0.3.1; MACE 0.3.16; ASE 3.30", "values": {"formation energy": -2.473}, "minus_measured": {"formation energy": -0.093}, "vCPU_hours": 0.27, "longest_run": "The learned potentials MACE-MPA-0, PET-MAD, PET-OMat and PET-OMATPES, relaxation in each (32 atoms): 1.9 min on 4 vCPUs (AMD EPYC)", "time_is_shared_with": ["PET-MAD", "PET-OMat", "MACE-MPA-0"]}], "the local density approximation": [{"method": "LDA", "program": "our DFT code", "notes": ["Its PAW files were made for PBE, and in tests two programs' LDA formation energies typically differed by 0.01 eV per atom, and by 0.02 in oxides."], "values": {"formation energy": -2.193}, "minus_measured": {"formation energy": 0.187}, "volume_above_measured_percent": -5.3, "vCPU_hours": 0.018, "longest_run": "Our DFT code, LDA single point (2 atoms, 9×9×9 k-mesh): 4 s on 4 vCPUs (Intel Xeon)"}], "GGAs": [{"method": "BLYP", "program": "our DFT code", "values": {"formation energy": -2.25}, "minus_measured": {"formation energy": 0.13}, "volume_above_measured_percent": 7.1, "vCPU_hours": 0.02, "longest_run": "Our DFT code, BLYP relaxation (2 atoms, 5×5×5 k-mesh, 5 steps): 7 s on 4 vCPUs (Intel Xeon)"}, {"method": "PBE", "program": "VASP 6.6.1", "values": {"formation energy": -2.126}, "minus_measured": {"formation energy": 0.254}, "volume_above_measured_percent": 2.1}, {"method": "PBE", "program": "our DFT code", "values": {"formation energy": -2.132}, "minus_measured": {"formation energy": 0.248}, "volume_above_measured_percent": 1.9, "vCPU_hours": 0.012, "longest_run": "Our DFT code, PBE relaxation (2 atoms, 5×5×5 k-mesh, 4 steps): 3 s on 4 vCPUs (Intel Xeon)"}, {"method": "PBEsol", "program": "our DFT code", "values": {"formation energy": -2.148}, "minus_measured": {"formation energy": 0.232}, "volume_above_measured_percent": -2.6, "vCPU_hours": 0.019, "longest_run": "Our DFT code, PBEsol relaxation (2 atoms, 5×5×5 k-mesh, 5 steps): 6 s on 4 vCPUs (Intel Xeon)"}, {"method": "PBEsol", "program": "VASP 6.6.1", "values": {"formation energy": -2.144}, "minus_measured": {"formation energy": 0.236}, "volume_above_measured_percent": -2.6}, {"method": "revPBE", "program": "our DFT code", "values": {"formation energy": -2.077}, "minus_measured": {"formation energy": 0.303}, "volume_above_measured_percent": 4.9, "vCPU_hours": 0.0089, "longest_run": "Our DFT code, revPBE single point (2 atoms, 5×5×5 k-mesh, spin-polarised): 2 s on 4 vCPUs (Intel Xeon)"}, {"method": "RPBE", "program": "our DFT code", "values": {"formation energy": -2.07}, "minus_measured": {"formation energy": 0.31}, "volume_above_measured_percent": 6.0, "vCPU_hours": 0.017, "longest_run": "Our DFT code, RPBE relaxation (2 atoms, 5×5×5 k-mesh, 4 steps): 5 s on 4 vCPUs (Intel Xeon)"}], "GGAs with dispersion forces": [{"method": "BEEF-vdW", "program": "VASP 6.6.1", "values": {"formation energy": -2.227}, "minus_measured": {"formation energy": 0.153}, "volume_above_measured_percent": 3.5}, {"method": "optB86b-vdW", "program": "VASP 6.6.1", "values": {"formation energy": -2.249}, "minus_measured": {"formation energy": 0.131}, "volume_above_measured_percent": -1.0}, {"method": "optB88-vdW", "program": "VASP 6.6.1", "values": {"formation energy": -2.313}, "minus_measured": {"formation energy": 0.067}, "volume_above_measured_percent": 0.2}, {"method": "PBE+D3", "program": "our DFT code", "values": {"formation energy": -2.209}, "minus_measured": {"formation energy": 0.171}, "volume_above_measured_percent": -1.3, "vCPU_hours": 0.011, "longest_run": "Our DFT code, PBE+D3 relaxation (2 atoms, 5×5×5 k-mesh, 4 steps): 2 s on 4 vCPUs (Intel Xeon)"}, {"method": "rev-vdW-DF2", "program": "VASP 6.6.1", "values": {"formation energy": -2.238}, "minus_measured": {"formation energy": 0.142}, "volume_above_measured_percent": -0.6}, {"method": "revPBE+D3", "program": "our DFT code", "values": {"formation energy": -2.223}, "minus_measured": {"formation energy": 0.157}, "volume_above_measured_percent": -1.3, "vCPU_hours": 0.018, "longest_run": "Our DFT code, revPBE+D3 single point (2 atoms, 5×5×5 k-mesh, spin-polarised): 6 s on 4 vCPUs (Intel Xeon)"}, {"method": "rVV10", "program": "VASP 6.6.1", "values": {"formation energy": -2.24}, "minus_measured": {"formation energy": 0.14}, "volume_above_measured_percent": 1.5}, {"method": "vdW-DF-cx", "program": "VASP 6.6.1", "values": {"formation energy": -2.227}, "minus_measured": {"formation energy": 0.153}, "volume_above_measured_percent": -2.1}, {"method": "vdW-DF2", "program": "VASP 6.6.1", "values": {"formation energy": -2.371}, "minus_measured": {"formation energy": 0.009}, "volume_above_measured_percent": 7.2}, {"method": "vdW-DF3-opt2", "program": "VASP 6.6.1", "values": {"formation energy": -2.239}, "minus_measured": {"formation energy": 0.141}, "volume_above_measured_percent": -1.2}, {"method": "BEEF-vdW, with its ensemble's spread", "program": "VASP 6.6.1", "relaxed_again_from": "r²SCAN+rVV10", "uncertainty_of_the_calculation": {"formation energy": 0.19}, "values": {"formation energy": -2.227}, "minus_measured": {"formation energy": 0.153}}], "meta-GGAs": [{"method": "LAK", "program": "VASP 6.6.1", "values": {"formation energy": -2.427}, "minus_measured": {"formation energy": -0.047}, "volume_above_measured_percent": 4.2}, {"method": "MS2", "program": "VASP 6.6.1", "values": {"formation energy": -2.305}, "minus_measured": {"formation energy": 0.075}, "volume_above_measured_percent": 0.7}, {"method": "revTPSS", "program": "VASP 6.6.1", "notes": ["In our tests this functional took one or more elements, which it isn't run on, to energies that seem too low by over 0.1 eV per atom. A compound could do the same."], "values": {"formation energy": -2.222}, "minus_measured": {"formation energy": 0.158}, "volume_above_measured_percent": 1.3}, {"method": "r²SCAN", "program": "our DFT code", "values": {"formation energy": -2.428, "cohesive energy": 4.92}, "minus_measured": {"formation energy": -0.048, "cohesive energy": 0.14}, "volume_above_measured_percent": 1.8, "vCPU_hours": 0.017, "longest_run": "Our DFT code, r²SCAN single point (2 atoms, 5×5×5 k-mesh, spin-polarised): 4 s on 4 vCPUs (Intel Xeon Platinum 8488C)"}, {"method": "r²SCAN", "program": "VASP 6.6.1", "values": {"formation energy": -2.43, "cohesive energy": 4.91}, "minus_measured": {"formation energy": -0.05, "cohesive energy": 0.13}, "volume_above_measured_percent": 1.8}, {"method": "r²SCAN", "program": "ABINIT 10.8.3", "values": {"formation energy": -2.402}, "minus_measured": {"formation energy": -0.022}, "volume_above_measured_percent": 2.9}, {"method": "r²SCAN+D3", "program": "our DFT code", "values": {"formation energy": -2.46}, "minus_measured": {"formation energy": -0.08}, "volume_above_measured_percent": 0.2, "vCPU_hours": 0.03, "longest_run": "Our DFT code, r²SCAN+D3 single point (2 atoms, 5×5×5 k-mesh, spin-polarised): 9 s on 4 vCPUs (Intel Xeon)"}, {"method": "r²SCAN+D4", "program": "our DFT code", "values": {"formation energy": -2.439}, "minus_measured": {"formation energy": -0.059}, "volume_above_measured_percent": 0.8, "vCPU_hours": 0.017, "longest_run": "Our DFT code, r²SCAN+D4 single point (2 atoms, 5×5×5 k-mesh, spin-polarised): 6 s on 4 vCPUs (Intel Xeon)"}, {"method": "r²SCAN+rVV10", "program": "our DFT code", "values": {"formation energy": -2.449, "cohesive energy": 5.1}, "minus_measured": {"formation energy": -0.069, "cohesive energy": 0.32}, "volume_above_measured_percent": 0.2, "vCPU_hours": 0.043, "longest_run": "Our DFT code, r²SCAN+rVV10 single point (2 atoms, 5×5×5 k-mesh, spin-polarised): 13 s on 4 vCPUs (Intel Xeon)"}, {"method": "r²SCAN-L", "program": "VASP 6.6.1", "notes": ["In our tests this functional took one or more elements, which it isn't run on, to energies that seem too low by over 0.1 eV per atom. A compound could do the same."], "values": {"formation energy": -2.355}, "minus_measured": {"formation energy": 0.025}, "volume_above_measured_percent": 0.4}, {"method": "SCAN", "program": "VASP 6.6.1", "values": {"formation energy": -2.435}, "minus_measured": {"formation energy": -0.055}, "volume_above_measured_percent": 1.3}], "hybrid functionals": [{"method": "B3LYP", "program": "our DFT code", "values": {"formation energy": -2.439}, "minus_measured": {"formation energy": -0.059}, "volume_above_measured_percent": 5.3, "vCPU_hours": 0.29, "longest_run": "Our DFT code, B3LYP relaxation (2 atoms, 4×4×4 k-mesh, 4 steps): 36 s on 16 vCPUs (Intel Xeon)"}, {"method": "HSE06", "program": "our DFT code", "values": {"formation energy": -2.315}, "minus_measured": {"formation energy": 0.065}, "volume_above_measured_percent": 0.8, "vCPU_hours": 0.14, "longest_run": "Our DFT code, HSE06 relaxation (2 atoms, 4×4×4 k-mesh, 3 steps): 15 s on 16 vCPUs (Intel Xeon)"}, {"method": "HSE06", "program": "VASP 6.6.1", "values": {"formation energy": -2.305}, "minus_measured": {"formation energy": 0.075}, "volume_above_measured_percent": 1.0}, {"method": "HSE06+D3", "program": "our DFT code", "values": {"formation energy": -2.447}, "minus_measured": {"formation energy": -0.067}, "volume_above_measured_percent": -3.5, "vCPU_hours": 0.2, "longest_run": "Our DFT code, HSE06+D3 relaxation (2 atoms, 4×4×4 k-mesh, 4 steps): 29 s on 16 vCPUs (Intel Xeon)"}, {"method": "HSEsol", "program": "our DFT code", "values": {"formation energy": -2.342}, "minus_measured": {"formation energy": 0.038}, "volume_above_measured_percent": -2.0, "vCPU_hours": 0.24, "longest_run": "Our DFT code, HSEsol relaxation (2 atoms, 4×4×4 k-mesh, 4 steps): 46 s on 16 vCPUs (Intel Xeon)"}, {"method": "PBE0", "program": "our DFT code", "values": {"formation energy": -2.347}, "minus_measured": {"formation energy": 0.033}, "volume_above_measured_percent": 0.9, "vCPU_hours": 0.26, "longest_run": "Our DFT code, PBE0 relaxation (2 atoms, 4×4×4 k-mesh, 4 steps): 31 s on 16 vCPUs (Intel Xeon)"}, {"method": "r²SCAN0", "program": "our DFT code", "values": {"formation energy": -2.531}, "minus_measured": {"formation energy": -0.151}, "volume_above_measured_percent": 1.1, "vCPU_hours": 0.14, "longest_run": "Our DFT code, r²SCAN0 relaxation (2 atoms, 4×4×4 k-mesh, 3 steps): 22 s on 16 vCPUs (Intel Xeon)"}, {"method": "r²SCANh", "program": "our DFT code", "values": {"formation energy": -2.472}, "minus_measured": {"formation energy": -0.092}, "volume_above_measured_percent": 1.8, "vCPU_hours": 0.058, "longest_run": "Our DFT code, r²SCANh single point with band energies (2 atoms, 5×5×5 k-mesh, bands at 2 k-points): 5 s on 16 vCPUs (Intel Xeon)"}], "the RPA": [{"method": "RPA", "program": "VASP 6.6.1", "structure_from": "r²SCAN+rVV10", "uncertainty_of_the_calculation": {"formation energy": 0.03, "cohesive energy": 0.05}, "notes": ["The RPA's orbitals, r²SCAN's and not PBEsol's, were chosen here partly because they matched measured energies and volumes slightly better, in tests that may have included this crystal."], "values": {"formation energy": -2.44, "cohesive energy": 4.7}, "minus_measured": {"formation energy": -0.06, "cohesive energy": -0.08}}], "quantum Monte Carlo and coupled clusters": [{"method": "AFQMC", "program": "Our DFT code; VASP 6.6.1", "structure_from": "r²SCAN+rVV10", "uncertainty_of_the_calculation": {"cohesive energy": 0.06}, "notes": ["Our DFT code calculated the energy by auxiliary-field quantum Monte Carlo (AFQMC) for the structure that r²SCAN+rVV10 relaxed, in a supercell of 8 atoms at one k-point, with a basis made from PBEsol's orbitals. VASP carried it to the infinite crystal by the random-phase approximation (RPA) on Hartree–Fock orbitals."], "values": {"cohesive energy": 4.9}, "minus_measured": {"cohesive energy": 0.12}}, {"method": "diffusion Monte Carlo", "program": "QMCPACK 4.4.0; Quantum ESPRESSO 7.5", "structure_from": "r²SCAN+rVV10", "uncertainty_of_the_calculation": {"cohesive energy": 0.07}, "values": {"cohesive energy": 4.87}, "minus_measured": {"cohesive energy": 0.09}}]}, "without_a_value": [{"methods": ["AM05 in VASP"], "why": "It ran, and gave no value of this that we count. Its report says: Elemental S couldn't be calculated in AM05, so there is no formation energy."}, {"methods": ["OFR2 in VASP"], "why": "Our set-up doesn't run it."}]}